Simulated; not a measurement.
{"formula": "NiTe2", "space_group": "P-3m1", "property": "Sommerfeld coefficient", "units": {"Sommerfeld coefficient": "mJ/(mol K²)"}, "notes": ["A measured coefficient includes the enhancement of the electrons' mass by phonons and by spin fluctuations.", "The measured volume is a single paper's, mostly at room temperature, and other papers' can differ from it by 1 or 2%.", "A value from a ground state's bands leaves out spin–orbit coupling.", "Where a quantity has two measured values, the differences are from the first that is of the same thing as the calculation.", "The starting structure is a measured one from the Crystallography Open Database, with 3 atoms in the primitive cell.", "The ground states with a U are in PBE+U (U = 6.2 eV on Ni).", "Each ground state has the lowest of a few collinear magnetic orders, which needn't be the real crystal's.", "A method without structure_from relaxed the crystal itself. Its time sums all of its runs on this crystal, with any search of magnetic orders. A method with structure_from starts from that ground state, whose runs its time leaves out, and so does one with relaxed_again_from, which then relaxes the crystal by its own method. Runs on elements and free atoms, which many crystals share, are mostly left out too. Machines differ, so like runs' times can differ severalfold. K-points are counted before symmetry."], "measured": [{"quantity": "Sommerfeld coefficient", "value": 5.71, "conditions": "at low temperatures, from the heat capacity, on a single crystal", "source": "Xu et al., arXiv:1808.07610, 2018"}, {"quantity": "Sommerfeld coefficient", "value": 4.59, "conditions": "from the low-temperature heat capacity, on a single crystal", "source": "Mandal and Singh, arXiv:2009.08690, 2020"}], "calculated": {"the local density approximation": [{"method": "LDA's bands alone, averaged over about 0.1 eV", "program": "our DFT code", "values": {"Sommerfeld coefficient": 3.67}, "minus_measured": {"Sommerfeld coefficient": -2.04}, "volume_above_measured_percent": -7.3, "magnetic_order": "none", "vCPU_hours": 0.11, "longest_run": "Our DFT code, LDA single point (6 atoms, 432 k-points, spin-polarised, light settings): 12 s on 4 vCPUs (Intel Xeon)"}], "GGAs": [{"method": "AM05's bands alone, averaged over about 0.1 eV", "program": "VASP 6.6.1", "values": {"Sommerfeld coefficient": 3.83}, "minus_measured": {"Sommerfeld coefficient": -1.88}, "volume_above_measured_percent": -4.9, "magnetic_order": "none"}, {"method": "BLYP's bands alone, averaged over about 0.1 eV", "program": "our DFT code", "values": {"Sommerfeld coefficient": 4.24}, "minus_measured": {"Sommerfeld coefficient": -1.47}, "volume_above_measured_percent": 17.2, "magnetic_order": "none", "vCPU_hours": 0.12, "longest_run": "Our DFT code, BLYP relaxation (3 atoms, 700 k-points, 8 steps): 10 s on 4 vCPUs (AMD EPYC)"}, {"method": "PBE's bands alone, averaged over about 0.1 eV", "program": "our DFT code", "values": {"Sommerfeld coefficient": 3.96}, "minus_measured": {"Sommerfeld coefficient": -1.75}, "volume_above_measured_percent": 1.7, "magnetic_order": "none", "vCPU_hours": 0.11, "longest_run": "Our DFT code, PBE relaxation (3 atoms, 3,757 k-points, 6 steps): 9 s on 16 vCPUs (AMD EPYC)"}, {"method": "PBEsol's bands alone, averaged over about 0.1 eV", "program": "our DFT code", "values": {"Sommerfeld coefficient": 3.79}, "minus_measured": {"Sommerfeld coefficient": -1.92}, "volume_above_measured_percent": -5.0, "magnetic_order": "none", "vCPU_hours": 0.11, "longest_run": "Our DFT code, PBEsol single point (6 atoms, 432 k-points, spin-polarised, light settings): 14 s on 4 vCPUs (Intel Xeon)"}, {"method": "revPBE's bands alone, averaged over about 0.1 eV", "program": "our DFT code", "values": {"Sommerfeld coefficient": 3.9}, "minus_measured": {"Sommerfeld coefficient": -1.81}, "volume_above_measured_percent": 5.0, "magnetic_order": "none", "vCPU_hours": 0.12, "longest_run": "Our DFT code, revPBE single point (6 atoms, 288 k-points, spin-polarised, light settings): 11 s on 4 vCPUs (Intel Xeon)"}, {"method": "RPBE's bands alone, averaged over about 0.1 eV", "program": "our DFT code", "values": {"Sommerfeld coefficient": 3.87}, "minus_measured": {"Sommerfeld coefficient": -1.84}, "volume_above_measured_percent": 6.7, "magnetic_order": "none", "vCPU_hours": 0.12, "longest_run": "Our DFT code, RPBE single point (6 atoms, 288 k-points, spin-polarised, light settings): 10 s on 4 vCPUs (AMD EPYC)"}], "GGAs with dispersion forces": [{"method": "BEEF-vdW's bands alone, averaged over about 0.1 eV", "program": "VASP 6.6.1", "values": {"Sommerfeld coefficient": 3.99}, "minus_measured": {"Sommerfeld coefficient": -1.72}, "volume_above_measured_percent": 5.5, "magnetic_order": "none"}, {"method": "optB86b-vdW's bands alone, averaged over about 0.1 eV", "program": "VASP 6.6.1", "values": {"Sommerfeld coefficient": 4.09}, "minus_measured": {"Sommerfeld coefficient": -1.62}, "volume_above_measured_percent": -1.5, "magnetic_order": "none"}, {"method": "optB88-vdW's bands alone, averaged over about 0.1 eV", "program": "VASP 6.6.1", "values": {"Sommerfeld coefficient": 4.19}, "minus_measured": {"Sommerfeld coefficient": -1.52}, "volume_above_measured_percent": 1.9, "magnetic_order": "none"}, {"method": "PBE+D3's bands alone, averaged over about 0.1 eV", "program": "our DFT code", "caution": "Some of these results are doubtful; see the notes after them.", "values": {"Sommerfeld coefficient": 3.79}, "minus_measured": {"Sommerfeld coefficient": -1.92}, "volume_above_measured_percent": -5.0, "magnetic_order": "none", "vCPU_hours": 0.17, "longest_run": "Our DFT code, PBE+D3 relaxation (3 atoms, 3,757 k-points, 6 steps): 20 s on 16 vCPUs (Intel Xeon)", "notes_on_the_results": {"notes": ["D3's coefficients change steeply with this crystal's size, which may have given it a false cell, energy, modulus or magnetic order."]}}, {"method": "rev-vdW-DF2's bands alone, averaged over about 0.1 eV", "program": "VASP 6.6.1", "values": {"Sommerfeld coefficient": 4.11}, "minus_measured": {"Sommerfeld coefficient": -1.6}, "volume_above_measured_percent": -1.2, "magnetic_order": "none"}, {"method": "revPBE+D3's bands alone, averaged over about 0.1 eV", "program": "our DFT code", "caution": "Some of these results are doubtful; see the notes after them.", "values": {"Sommerfeld coefficient": 3.6}, "minus_measured": {"Sommerfeld coefficient": -2.11}, "volume_above_measured_percent": -7.7, "magnetic_order": "none", "vCPU_hours": 0.1, "longest_run": "Our DFT code, revPBE+D3 relaxation (3 atoms, 3,757 k-points, 5 steps): 18 s on 4 vCPUs (AMD EPYC)", "notes_on_the_results": {"notes": ["D3's coefficients change steeply with this crystal's size, which may have given it a false cell, energy, modulus or magnetic order."]}}, {"method": "rVV10's bands alone, averaged over about 0.1 eV", "program": "VASP 6.6.1", "values": {"Sommerfeld coefficient": 4.24}, "minus_measured": {"Sommerfeld coefficient": -1.47}, "volume_above_measured_percent": 5.4, "magnetic_order": "none"}, {"method": "vdW-DF-cx's bands alone, averaged over about 0.1 eV", "program": "VASP 6.6.1", "values": {"Sommerfeld coefficient": 3.9}, "minus_measured": {"Sommerfeld coefficient": -1.81}, "volume_above_measured_percent": -3.8, "magnetic_order": "none"}, {"method": "vdW-DF2's bands alone, averaged over about 0.1 eV", "program": "VASP 6.6.1", "values": {"Sommerfeld coefficient": 4.47}, "minus_measured": {"Sommerfeld coefficient": -1.24}, "volume_above_measured_percent": 17.5, "magnetic_order": "none"}, {"method": "vdW-DF3-opt2's bands alone, averaged over about 0.1 eV", "program": "VASP 6.6.1", "values": {"Sommerfeld coefficient": 4.08}, "minus_measured": {"Sommerfeld coefficient": -1.63}, "volume_above_measured_percent": -1.8, "magnetic_order": "none"}], "meta-GGAs": [{"method": "LAK's bands alone, averaged over about 0.1 eV", "program": "VASP 6.6.1", "values": {"Sommerfeld coefficient": 3.75}, "minus_measured": {"Sommerfeld coefficient": -1.96}, "volume_above_measured_percent": 14.4, "magnetic_order": "none"}, {"method": "OFR2's bands alone, averaged over about 0.1 eV", "program": "VASP 6.6.1", "values": {"Sommerfeld coefficient": 3.93}, "minus_measured": {"Sommerfeld coefficient": -1.78}, "volume_above_measured_percent": -2.7, "magnetic_order": "none"}, {"method": "revTPSS's bands alone, averaged over about 0.1 eV", "program": "VASP 6.6.1", "values": {"Sommerfeld coefficient": 3.99}, "minus_measured": {"Sommerfeld coefficient": -1.72}, "volume_above_measured_percent": -3.0, "magnetic_order": "none"}, {"method": "r²SCAN's bands alone, averaged over about 0.1 eV", "program": "our DFT code", "values": {"Sommerfeld coefficient": 3.57}, "minus_measured": {"Sommerfeld coefficient": -2.14}, "volume_above_measured_percent": 2.0, "magnetic_order": "none", "vCPU_hours": 0.47, "longest_run": "Our DFT code, r²SCAN relaxation (3 atoms, 3,468 k-points, spin-polarised, 6 steps): 42 s on 16 vCPUs (Intel Xeon)"}, {"method": "r²SCAN's bands alone, averaged over about 0.1 eV", "program": "VASP 6.6.1", "values": {"Sommerfeld coefficient": 3.59}, "minus_measured": {"Sommerfeld coefficient": -2.12}, "volume_above_measured_percent": 1.8, "magnetic_order": "none"}, {"method": "r²SCAN+D3's bands alone, averaged over about 0.1 eV", "program": "our DFT code", "values": {"Sommerfeld coefficient": 3.64}, "minus_measured": {"Sommerfeld coefficient": -2.07}, "volume_above_measured_percent": -2.3, "magnetic_order": "none", "vCPU_hours": 0.32, "longest_run": "Our DFT code, r²SCAN+D3 relaxation (3 atoms, 3,757 k-points, spin-polarised, 6 steps): 16 s on 16 vCPUs (AMD EPYC)"}, {"method": "r²SCAN+D4's bands alone, averaged over about 0.1 eV", "program": "our DFT code", "values": {"Sommerfeld coefficient": 3.62}, "minus_measured": {"Sommerfeld coefficient": -2.09}, "volume_above_measured_percent": -1.0, "magnetic_order": "none", "vCPU_hours": 0.28, "longest_run": "Our DFT code, r²SCAN+D4 relaxation (3 atoms, 3,757 k-points, spin-polarised, 6 steps): 17 s on 16 vCPUs (AMD EPYC)"}, {"method": "r²SCAN+rVV10's bands alone, averaged over about 0.1 eV", "program": "our DFT code", "values": {"Sommerfeld coefficient": 3.65}, "minus_measured": {"Sommerfeld coefficient": -2.06}, "volume_above_measured_percent": -1.4, "magnetic_order": "none", "vCPU_hours": 0.34, "longest_run": "Our DFT code, r²SCAN+rVV10 relaxation (3 atoms, 3,757 k-points, spin-polarised, 6 steps): 1.8 min on 4 vCPUs (Intel Xeon Platinum 8488C)"}], "functionals with a Hubbard U": [{"method": "PBE+U's bands alone, averaged over about 0.1 eV", "program": "our DFT code", "qualified_as": {"Sommerfeld coefficient": "in its own ferromagnetic order"}, "values": {"Sommerfeld coefficient": 3.16}, "minus_measured": {"Sommerfeld coefficient": -2.55}, "volume_above_measured_percent": 19.6, "magnetic_order": "ferromagnetic, undecided", "vCPU_hours": 5.5, "longest_run": "Our DFT code, PBE+U relaxation (12 atoms, 1,152 k-points, spin-polarised, 7 steps): 11 min on 16 vCPUs (Intel Xeon)", "notes_on_the_results": {"notes": ["Its relaxed structure has space group C2/m."]}}]}, "without_a_value": [{"methods": ["SCAN in VASP"], "why": "Our set-up doesn't run it."}, {"methods": ["MS2 in VASP"], "why": "It gave no result. The electrons settled in another state when the bands were calculated."}]}